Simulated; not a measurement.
{"formula": "BN", "space_group": "F-43m", "property": "sound and Debye temperature", "units": {"Debye temperature": "K"}, "notes": ["The starting structure is a measured one from the Crystallography Open Database, with 2 atoms in the primitive cell.", "A method without structure_from relaxed the crystal itself. Its time sums all of its runs on this crystal, with any search of magnetic orders. A method with structure_from starts from that ground state, whose runs its time leaves out, and so does one with relaxed_again_from, which then relaxes the crystal by its own method. Runs on elements and free atoms, which many crystals share, are mostly left out too. Machines differ, so like runs' times can differ severalfold. K-points are counted before symmetry."], "measured": [{"quantity": "Debye temperature", "value": 1860, "conditions": "roughly, from the cryogenic heat capacity", "source": "assessed by Pässler, Physica Status Solidi (b), 2009"}], "calculated": {"hybrid functionals": [{"method": "B3LYP, from the polycrystal's moduli", "program": "dft", "structure_from": "B3LYP", "calculation": "small strains in a hybrid", "notes": ["The DFT code strained the relaxed crystal in B3LYP. Its stresses are corrected for a coarse k-mesh by runs of r²SCAN."], "values": {"Debye temperature": 1940}, "minus_measured": {"Debye temperature": 80}, "vCPU_hours": 0.1, "longest_run": "B3LYP relaxation in a fixed cell for the elastic constants (2 atoms, 6×6×6 k-mesh, 3 steps): 16 s on 16 vCPUs (AMD EPYC)"}, {"method": "HSE06+D3, from the polycrystal's moduli", "program": "dft", "structure_from": "HSE06+D3", "calculation": "small strains in HSE06", "notes": ["The DFT code strained the relaxed crystal in HSE06+D3. Its stresses are corrected for a coarse k-mesh by runs of r²SCAN+rVV10."], "values": {"Debye temperature": 1975}, "minus_measured": {"Debye temperature": 115}, "vCPU_hours": 0.11, "longest_run": "r²SCAN+rVV10 relaxation in a fixed cell for the elastic constants (2 atoms, 12×12×12 k-mesh, 3 steps): 26 s on 4 vCPUs (Intel Xeon)"}, {"method": "HSE06, from the polycrystal's moduli", "program": "dft", "structure_from": "HSE06", "calculation": "small strains in HSE06", "notes": ["The DFT code strained the relaxed crystal in HSE06. Its stresses are corrected for a coarse k-mesh by runs of r²SCAN."], "values": {"Debye temperature": 1956}, "minus_measured": {"Debye temperature": 96}, "vCPU_hours": 0.048, "longest_run": "r²SCAN relaxation in a fixed cell for the elastic constants (2 atoms, 12×12×12 k-mesh, 3 steps): 6 s on 4 vCPUs (Intel Xeon 6975P-C)"}, {"method": "HSEsol, from the polycrystal's moduli", "program": "dft", "structure_from": "HSEsol", "calculation": "small strains in a hybrid", "notes": ["The DFT code strained the relaxed crystal in HSEsol. Its stresses are corrected for a coarse k-mesh by runs of r²SCAN."], "values": {"Debye temperature": 1965}, "minus_measured": {"Debye temperature": 105}, "vCPU_hours": 0.043, "longest_run": "HSEsol relaxation in a fixed cell for the elastic constants (2 atoms, 6×6×6 k-mesh, 3 steps): 4 s on 16 vCPUs (AMD EPYC)"}, {"method": "PBE0, from the polycrystal's moduli", "program": "dft", "structure_from": "PBE0", "calculation": "small strains in a hybrid", "notes": ["The DFT code strained the relaxed crystal in PBE0. Its stresses are corrected for a coarse k-mesh by runs of r²SCAN."], "values": {"Debye temperature": 1957}, "minus_measured": {"Debye temperature": 97}, "vCPU_hours": 0.078, "longest_run": "PBE0 relaxation in a fixed cell for the elastic constants (2 atoms, 6×6×6 k-mesh, 3 steps): 7 s on 16 vCPUs (Intel Xeon)"}, {"method": "r²SCAN0, from the polycrystal's moduli", "program": "dft", "structure_from": "r²SCAN0", "calculation": "small strains in a hybrid", "notes": ["The DFT code strained the relaxed crystal in r²SCAN0. Its stresses are corrected for a coarse k-mesh by runs of r²SCAN."], "values": {"Debye temperature": 1984}, "minus_measured": {"Debye temperature": 124}, "vCPU_hours": 0.052, "longest_run": "r²SCAN0 relaxation in a fixed cell for the elastic constants (2 atoms, 6×6×6 k-mesh, 2 steps): 6 s on 16 vCPUs (AMD EPYC)"}, {"method": "r²SCANh, from the polycrystal's moduli", "program": "dft", "structure_from": "r²SCANh", "calculation": "small strains in a hybrid", "notes": ["The DFT code strained the relaxed crystal in r²SCANh. Its stresses are corrected for a coarse k-mesh by runs of r²SCAN."], "values": {"Debye temperature": 1957}, "minus_measured": {"Debye temperature": 97}, "vCPU_hours": 0.043, "longest_run": "r²SCANh relaxation in a fixed cell for the elastic constants (2 atoms, 6×6×6 k-mesh, 1 step): 5 s on 16 vCPUs (AMD EPYC)"}]}}